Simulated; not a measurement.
{"formula": "SrClF", "space_group": "P4/nmm", "property": "cell", "units": {"volume": "Å³ per atom", "a": "Å", "c": "Å"}, "notes": ["The measured volume is a single paper's, mostly at room temperature, and other papers' can differ from it by 1 or 2%.", "A calculated cell leaves out zero-point and thermal expansion, unless its method names them.", "The starting structure is a measured one from the Crystallography Open Database, with 6 atoms in the primitive cell.", "A method without structure_from relaxed the crystal itself. Its time sums all of its runs on this crystal, with any search of magnetic orders. A method with structure_from starts from that ground state, whose runs its time leaves out, and so does one with relaxed_again_from, which then relaxes the crystal by its own method. Runs on elements and free atoms, which many crystals share, are mostly left out too. Machines differ, so like runs' times can differ severalfold. K-points are counted before symmetry."], "measured": [{"quantity": "volume", "value": 19.74, "conditions": "at an unlisted temperature", "source": "Sauvage, Acta Crystallographica B, 1974; COD 9013892"}, {"quantity": "a", "value": 4.126, "conditions": "at an unlisted temperature", "source": "Sauvage, Acta Crystallographica B, 1974; COD 9013892"}, {"quantity": "c", "value": 6.958, "conditions": "at an unlisted temperature", "source": "Sauvage, Acta Crystallographica B, 1974; COD 9013892"}], "calculated": {"the local density approximation": [{"method": "LDA", "program": "our DFT code", "values": {"volume": 18.3, "a": 4.018, "c": 6.8}, "minus_measured": {"volume": -1.44, "a": -0.108, "c": -0.158}, "volume_above_measured_percent": -7.3, "vCPU_hours": 0.024, "longest_run": "Our DFT code, LDA relaxation (6 atoms, 72 k-points, 6 steps): 5 s on 4 vCPUs (Intel Xeon)"}], "GGAs": [{"method": "AM05", "program": "VASP 6.6.1", "values": {"volume": 19.71, "a": 4.116, "c": 6.98}, "minus_measured": {"volume": -0.03, "a": -0.01, "c": 0.022}, "volume_above_measured_percent": -0.1}, {"method": "BLYP", "program": "our DFT code", "values": {"volume": 21.25, "a": 4.217, "c": 7.169}, "minus_measured": {"volume": 1.51, "a": 0.091, "c": 0.211}, "volume_above_measured_percent": 7.6, "vCPU_hours": 0.026, "longest_run": "Our DFT code, BLYP relaxation (6 atoms, 72 k-points, 7 steps): 6 s on 4 vCPUs (Intel Xeon)"}, {"method": "PBE", "program": "our DFT code", "values": {"volume": 20.4, "a": 4.166, "c": 7.055}, "minus_measured": {"volume": 0.66, "a": 0.04, "c": 0.097}, "volume_above_measured_percent": 3.4, "vCPU_hours": 0.023, "longest_run": "Our DFT code, PBE relaxation (6 atoms, 72 k-points, 5 steps): 5 s on 4 vCPUs (Intel Xeon)"}, {"method": "PBEsol", "program": "our DFT code", "values": {"volume": 19.23, "a": 4.086, "c": 6.912}, "minus_measured": {"volume": -0.51, "a": -0.04, "c": -0.046}, "volume_above_measured_percent": -2.6, "vCPU_hours": 0.024, "longest_run": "Our DFT code, PBEsol relaxation (6 atoms, 72 k-points, 8 steps): 5 s on 4 vCPUs (Intel Xeon)"}, {"method": "revPBE", "program": "our DFT code", "values": {"volume": 21.39, "a": 4.228, "c": 7.178}, "minus_measured": {"volume": 1.65, "a": 0.102, "c": 0.22}, "volume_above_measured_percent": 8.3, "vCPU_hours": 0.024, "longest_run": "Our DFT code, revPBE relaxation (6 atoms, 72 k-points, 7 steps): 5 s on 4 vCPUs (Intel Xeon)"}, {"method": "RPBE", "program": "our DFT code", "values": {"volume": 21.73, "a": 4.249, "c": 7.22}, "minus_measured": {"volume": 1.99, "a": 0.123, "c": 0.262}, "volume_above_measured_percent": 10.0, "vCPU_hours": 0.026, "longest_run": "Our DFT code, RPBE relaxation (6 atoms, 72 k-points, 7 steps): 6 s on 4 vCPUs (Intel Xeon)"}], "GGAs with dispersion forces": [{"method": "BEEF-vdW", "program": "VASP 6.6.1", "values": {"volume": 21.02, "a": 4.206, "c": 7.129}, "minus_measured": {"volume": 1.28, "a": 0.08, "c": 0.171}, "volume_above_measured_percent": 6.5}, {"method": "optB86b-vdW", "program": "VASP 6.6.1", "values": {"volume": 19.6, "a": 4.11, "c": 6.96}, "minus_measured": {"volume": -0.14, "a": -0.016, "c": 0.002}, "volume_above_measured_percent": -0.7}, {"method": "optB88-vdW", "program": "VASP 6.6.1", "values": {"volume": 19.76, "a": 4.121, "c": 6.981}, "minus_measured": {"volume": 0.02, "a": -0.005, "c": 0.023}, "volume_above_measured_percent": 0.1}, {"method": "PBE+D3", "program": "our DFT code", "values": {"volume": 19.74, "a": 4.12, "c": 6.977}, "minus_measured": {"volume": 0.0, "a": -0.006, "c": 0.019}, "volume_above_measured_percent": 0.0, "vCPU_hours": 0.024, "longest_run": "Our DFT code, PBE+D3 relaxation (6 atoms, 72 k-points, 6 steps): 5 s on 4 vCPUs (Intel Xeon)"}, {"method": "rev-vdW-DF2", "program": "VASP 6.6.1", "values": {"volume": 19.66, "a": 4.115, "c": 6.968}, "minus_measured": {"volume": -0.08, "a": -0.011, "c": 0.01}, "volume_above_measured_percent": -0.4}, {"method": "revPBE+D3", "program": "our DFT code", "values": {"volume": 20.0, "a": 4.137, "c": 7.011}, "minus_measured": {"volume": 0.26, "a": 0.011, "c": 0.053}, "volume_above_measured_percent": 1.3, "vCPU_hours": 0.027, "longest_run": "Our DFT code, revPBE+D3 relaxation (6 atoms, 72 k-points, 5 steps): 6 s on 4 vCPUs (Intel Xeon)"}, {"method": "rVV10", "program": "VASP 6.6.1", "values": {"volume": 19.96, "a": 4.137, "c": 6.999}, "minus_measured": {"volume": 0.22, "a": 0.011, "c": 0.041}, "volume_above_measured_percent": 1.1}, {"method": "vdW-DF-cx", "program": "VASP 6.6.1", "values": {"volume": 19.43, "a": 4.099, "c": 6.938}, "minus_measured": {"volume": -0.31, "a": -0.027, "c": -0.02}, "volume_above_measured_percent": -1.6}, {"method": "vdW-DF2", "program": "VASP 6.6.1", "values": {"volume": 21.01, "a": 4.209, "c": 7.117}, "minus_measured": {"volume": 1.27, "a": 0.083, "c": 0.159}, "volume_above_measured_percent": 6.4}, {"method": "vdW-DF3-opt2", "program": "VASP 6.6.1", "values": {"volume": 19.44, "a": 4.1, "c": 6.94}, "minus_measured": {"volume": -0.3, "a": -0.026, "c": -0.018}, "volume_above_measured_percent": -1.5}], "meta-GGAs": [{"method": "LAK", "program": "VASP 6.6.1", "values": {"volume": 20.01, "a": 4.142, "c": 6.998}, "minus_measured": {"volume": 0.27, "a": 0.016, "c": 0.04}, "volume_above_measured_percent": 1.4}, {"method": "MS2", "program": "VASP 6.6.1", "values": {"volume": 19.71, "a": 4.118, "c": 6.974}, "minus_measured": {"volume": -0.03, "a": -0.008, "c": 0.016}, "volume_above_measured_percent": -0.2}, {"method": "revTPSS", "program": "VASP 6.6.1", "values": {"volume": 19.85, "a": 4.13, "c": 6.985}, "minus_measured": {"volume": 0.11, "a": 0.004, "c": 0.027}, "volume_above_measured_percent": 0.6}, {"method": "r²SCAN", "program": "our DFT code", "values": {"volume": 19.78, "a": 4.124, "c": 6.98}, "minus_measured": {"volume": 0.04, "a": -0.002, "c": 0.022}, "volume_above_measured_percent": 0.2, "vCPU_hours": 0.03, "longest_run": "Our DFT code, r²SCAN relaxation (6 atoms, 72 k-points, 5 steps): 7 s on 4 vCPUs (Intel Xeon)"}, {"method": "r²SCAN", "program": "VASP 6.6.1", "values": {"volume": 19.77, "a": 4.122, "c": 6.982}, "minus_measured": {"volume": 0.03, "a": -0.004, "c": 0.024}, "volume_above_measured_percent": 0.2}, {"method": "r²SCAN+D3", "program": "our DFT code", "values": {"volume": 19.5, "a": 4.104, "c": 6.944}, "minus_measured": {"volume": -0.24, "a": -0.022, "c": -0.014}, "volume_above_measured_percent": -1.2, "vCPU_hours": 0.029, "longest_run": "Our DFT code, r²SCAN+D3 relaxation (6 atoms, 72 k-points, 6 steps): 6 s on 4 vCPUs (Intel Xeon)"}, {"method": "r²SCAN+D4", "program": "our DFT code", "values": {"volume": 19.62, "a": 4.113, "c": 6.96}, "minus_measured": {"volume": -0.12, "a": -0.013, "c": 0.002}, "volume_above_measured_percent": -0.6, "vCPU_hours": 0.027, "longest_run": "Our DFT code, r²SCAN+D4 relaxation (6 atoms, 72 k-points, 6 steps): 6 s on 4 vCPUs (Intel Xeon)"}, {"method": "r²SCAN+rVV10", "program": "our DFT code", "values": {"volume": 19.44, "a": 4.101, "c": 6.935}, "minus_measured": {"volume": -0.3, "a": -0.025, "c": -0.023}, "volume_above_measured_percent": -1.6, "vCPU_hours": 0.028, "longest_run": "Our DFT code, r²SCAN+rVV10 relaxation (6 atoms, 72 k-points, 6 steps): 6 s on 4 vCPUs (Intel Xeon)"}, {"method": "SCAN", "program": "VASP 6.6.1", "values": {"volume": 19.41, "a": 4.097, "c": 6.936}, "minus_measured": {"volume": -0.33, "a": -0.029, "c": -0.022}, "volume_above_measured_percent": -1.7}], "hybrid functionals": [{"method": "B3LYP", "program": "our DFT code", "values": {"volume": 20.66, "a": 4.181, "c": 7.092}, "minus_measured": {"volume": 0.92, "a": 0.055, "c": 0.134}, "volume_above_measured_percent": 4.6, "vCPU_hours": 0.11, "longest_run": "Our DFT code, B3LYP relaxation (6 atoms, 32 k-points, 6 steps): 10 s on 16 vCPUs (AMD EPYC)"}, {"method": "HSE06", "program": "our DFT code", "values": {"volume": 20.01, "a": 4.139, "c": 7.008}, "minus_measured": {"volume": 0.27, "a": 0.013, "c": 0.05}, "volume_above_measured_percent": 1.4, "vCPU_hours": 0.11, "longest_run": "Our DFT code, HSE06 relaxation (6 atoms, 32 k-points, 5 steps): 12 s on 16 vCPUs (Intel Xeon)"}, {"method": "HSE06+D3", "program": "our DFT code", "values": {"volume": 19.19, "a": 4.079, "c": 6.918}, "minus_measured": {"volume": -0.55, "a": -0.047, "c": -0.04}, "volume_above_measured_percent": -2.8, "vCPU_hours": 0.1, "longest_run": "Our DFT code, HSE06+D3 relaxation (6 atoms, 32 k-points, 5 steps): 9 s on 16 vCPUs (AMD EPYC)"}, {"method": "HSEsol", "program": "our DFT code", "values": {"volume": 19.14, "a": 4.079, "c": 6.903}, "minus_measured": {"volume": -0.6, "a": -0.047, "c": -0.055}, "volume_above_measured_percent": -3.0, "vCPU_hours": 0.17, "longest_run": "Our DFT code, HSEsol relaxation (6 atoms, 32 k-points, 5 steps): 23 s on 16 vCPUs (Intel Xeon)"}, {"method": "PBE0", "program": "our DFT code", "values": {"volume": 19.96, "a": 4.136, "c": 7.001}, "minus_measured": {"volume": 0.22, "a": 0.01, "c": 0.043}, "volume_above_measured_percent": 1.1, "vCPU_hours": 0.21, "longest_run": "Our DFT code, PBE0 relaxation (6 atoms, 32 k-points, 5 steps): 31 s on 16 vCPUs (Intel Xeon)"}, {"method": "r²SCAN0", "program": "our DFT code", "values": {"volume": 19.6, "a": 4.111, "c": 6.958}, "minus_measured": {"volume": -0.14, "a": -0.015, "c": 0.0}, "volume_above_measured_percent": -0.7, "vCPU_hours": 0.14, "longest_run": "Our DFT code, r²SCAN0 relaxation (6 atoms, 32 k-points, 5 steps): 15 s on 16 vCPUs (AMD EPYC)"}, {"method": "r²SCANh", "program": "our DFT code", "values": {"volume": 19.72, "a": 4.119, "c": 6.971}, "minus_measured": {"volume": -0.02, "a": -0.007, "c": 0.013}, "volume_above_measured_percent": -0.1, "vCPU_hours": 0.11, "longest_run": "Our DFT code, r²SCANh relaxation (6 atoms, 32 k-points, 4 steps): 8 s on 16 vCPUs (AMD EPYC)"}]}, "without_a_value": [{"methods": ["OFR2 in VASP"], "why": "Our set-up doesn't run it."}]}